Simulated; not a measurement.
{"formula": "CdTe", "space_group": "F-43m", "property": "formation and cohesive energy", "units": {"formation energy": "eV per atom", "cohesive energy": "eV per atom"}, "notes": ["A measured enthalpy of formation is usually for about 298 K, and from the elements in their standard states. It includes zero-point motion and the heat that the compound and its elements take up from 0 K, which a calculated formation energy leaves out.", "The measured volume is a single paper's, mostly at room temperature, and other papers' can differ from it by 1 or 2%.", "The starting structure is a measured one from the Crystallography Open Database, with 2 atoms in the primitive cell.", "A method without structure_from relaxed the crystal itself. Its time sums all of its runs on this crystal, with any search of magnetic orders. A method with structure_from starts from that ground state, whose runs its time leaves out, and so does one with relaxed_again_from, which then relaxes the crystal by its own method. Runs on elements and free atoms, which many crystals share, are mostly left out too. Machines differ, so like runs' times can differ severalfold. K-points are counted before symmetry."], "measured": [{"quantity": "enthalpy of formation", "value": -0.523, "conditions": "at 298 K, by metal solution calorimetry, taken here to be of the form with space group F-43m", "source": "quoted by Brebrick, Journal of Phase Equilibria and Diffusion, 2010"}, {"quantity": "cohesive energy", "value": 2.19, "conditions": "as an enthalpy, which we made from the first enthalpy of formation above and the elements' measured enthalpies of atomisation at 298 K", "source": "for the elements, Cox et al., CODATA Key Values for Thermodynamics, 1989; Grønvold et al., The Actinide Chalcogenides, 1984, as quoted by Chandrasekharaiah and Margrave, J. Phys. Chem. Ref. Data 23, 499, 1994", "remark": "Vibrations, and the free atoms' spin–orbit coupling, usually put such a value below the cohesive energy that is calculated without them, most of all with light or with heavy elements."}], "calculated": {"the local density approximation": [{"method": "LDA", "program": "our DFT code", "notes": ["Its PAW files were made for PBE, and in tests two programs' LDA formation energies typically differed by 0.01 eV per atom, and by 0.02 in oxides."], "values": {"formation energy": -0.363}, "minus_measured": {"formation energy": 0.16}, "volume_above_measured_percent": -3.2, "vCPU_hours": 0.014, "longest_run": "Our DFT code, LDA relaxation (2 atoms, 7×7×7 k-mesh, 4 steps): 4 s on 4 vCPUs (Intel Xeon)"}], "GGAs": [{"method": "AM05", "program": "VASP 6.6.1", "values": {"formation energy": -0.418}, "minus_measured": {"formation energy": 0.105}, "volume_above_measured_percent": 1.9}, {"method": "BLYP", "program": "our DFT code", "values": {"formation energy": -0.549}, "minus_measured": {"formation energy": -0.026}, "volume_above_measured_percent": 13.7, "vCPU_hours": 0.032, "longest_run": "Our DFT code, BLYP relaxation (2 atoms, 7×7×7 k-mesh, 8 steps): 9 s on 4 vCPUs (Intel Xeon)"}, {"method": "PBE", "program": "VASP 6.6.1", "values": {"formation energy": -0.464}, "minus_measured": {"formation energy": 0.059}, "volume_above_measured_percent": 6.5}, {"method": "PBE", "program": "our DFT code", "values": {"formation energy": -0.464}, "minus_measured": {"formation energy": 0.059}, "volume_above_measured_percent": 6.5, "vCPU_hours": 0.03, "longest_run": "Our DFT code, PBE relaxation (2 atoms, 7×7×7 k-mesh, 5 steps): 15 s on 4 vCPUs (Intel Xeon)"}, {"method": "PBEsol", "program": "our DFT code", "values": {"formation energy": -0.385}, "minus_measured": {"formation energy": 0.138}, "volume_above_measured_percent": 0.4, "vCPU_hours": 0.021, "longest_run": "Our DFT code, PBEsol single point (2 atoms, 5×5×5 k-mesh, spin-polarised): 7 s on 4 vCPUs (Intel Xeon)"}, {"method": "PBEsol", "program": "VASP 6.6.1", "values": {"formation energy": -0.383}, "minus_measured": {"formation energy": 0.14}, "volume_above_measured_percent": 0.5}, {"method": "revPBE", "program": "our DFT code", "values": {"formation energy": -0.505}, "minus_measured": {"formation energy": 0.018}, "volume_above_measured_percent": 10.1, "vCPU_hours": 0.021, "longest_run": "Our DFT code, revPBE relaxation (2 atoms, 7×7×7 k-mesh, 7 steps): 8 s on 4 vCPUs (Intel Xeon)"}, {"method": "RPBE", "program": "our DFT code", "values": {"formation energy": -0.507}, "minus_measured": {"formation energy": 0.016}, "volume_above_measured_percent": 11.5, "vCPU_hours": 0.022, "longest_run": "Our DFT code, RPBE relaxation (2 atoms, 7×7×7 k-mesh, 7 steps): 8 s on 4 vCPUs (Intel Xeon)"}], "GGAs with dispersion forces": [{"method": "BEEF-vdW", "program": "VASP 6.6.1", "values": {"formation energy": -0.457}, "minus_measured": {"formation energy": 0.066}, "volume_above_measured_percent": 9.5}, {"method": "optB86b-vdW", "program": "VASP 6.6.1", "values": {"formation energy": -0.373}, "minus_measured": {"formation energy": 0.15}, "volume_above_measured_percent": 3.1}, {"method": "optB88-vdW", "program": "VASP 6.6.1", "values": {"formation energy": -0.411}, "minus_measured": {"formation energy": 0.112}, "volume_above_measured_percent": 5.0}, {"method": "PBE+D3", "program": "our DFT code", "values": {"formation energy": -0.354}, "minus_measured": {"formation energy": 0.169}, "volume_above_measured_percent": 1.7, "vCPU_hours": 0.032, "longest_run": "Our DFT code, PBE+D3 relaxation (2 atoms, 7×7×7 k-mesh, 5 steps): 14 s on 4 vCPUs (Intel Xeon)"}, {"method": "rev-vdW-DF2", "program": "VASP 6.6.1", "values": {"formation energy": -0.384}, "minus_measured": {"formation energy": 0.139}, "volume_above_measured_percent": 3.6}, {"method": "revPBE+D3", "program": "our DFT code", "values": {"formation energy": -0.291}, "minus_measured": {"formation energy": 0.232}, "volume_above_measured_percent": 0.4, "vCPU_hours": 0.019, "longest_run": "Our DFT code, revPBE+D3 relaxation (2 atoms, 7×7×7 k-mesh, 5 steps): 6 s on 4 vCPUs (Intel Xeon)"}, {"method": "rVV10", "program": "VASP 6.6.1", "values": {"formation energy": -0.392}, "minus_measured": {"formation energy": 0.131}, "volume_above_measured_percent": 7.1}, {"method": "vdW-DF-cx", "program": "VASP 6.6.1", "values": {"formation energy": -0.342}, "minus_measured": {"formation energy": 0.181}, "volume_above_measured_percent": 1.6}, {"method": "vdW-DF2", "program": "VASP 6.6.1", "values": {"formation energy": -0.453}, "minus_measured": {"formation energy": 0.07}, "volume_above_measured_percent": 15.7}, {"method": "vdW-DF3-opt2", "program": "VASP 6.6.1", "values": {"formation energy": -0.374}, "minus_measured": {"formation energy": 0.149}, "volume_above_measured_percent": 2.9}], "meta-GGAs": [{"method": "LAK", "program": "VASP 6.6.1", "values": {"formation energy": -0.63}, "minus_measured": {"formation energy": -0.107}, "volume_above_measured_percent": 10.1}, {"method": "MS2", "program": "VASP 6.6.1", "values": {"formation energy": -0.402}, "minus_measured": {"formation energy": 0.121}, "volume_above_measured_percent": 1.2}, {"method": "OFR2", "program": "VASP 6.6.1", "notes": ["In our tests this functional took one or more elements, which it isn't run on, to energies that seem too low by over 0.1 eV per atom. A compound could do the same."], "values": {"formation energy": -0.482}, "minus_measured": {"formation energy": 0.041}, "volume_above_measured_percent": 0.6}, {"method": "revTPSS", "program": "VASP 6.6.1", "notes": ["In our tests this functional took one or more elements, which it isn't run on, to energies that seem too low by over 0.1 eV per atom. A compound could do the same."], "values": {"formation energy": -0.365}, "minus_measured": {"formation energy": 0.158}, "volume_above_measured_percent": 3.3}, {"method": "r²SCAN", "program": "our DFT code", "values": {"formation energy": -0.568, "cohesive energy": 2.24}, "minus_measured": {"formation energy": -0.045, "cohesive energy": 0.05}, "volume_above_measured_percent": 3.6, "vCPU_hours": 0.034, "longest_run": "Our DFT code, r²SCAN single point (2 atoms, 5×5×5 k-mesh, spin-polarised): 12 s on 4 vCPUs (Intel Xeon)"}, {"method": "r²SCAN", "program": "VASP 6.6.1", "values": {"formation energy": -0.572, "cohesive energy": 2.24}, "minus_measured": {"formation energy": -0.049, "cohesive energy": 0.05}, "volume_above_measured_percent": 3.5}, {"method": "r²SCAN", "program": "ABINIT 10.8.3", "values": {"formation energy": -0.57}, "minus_measured": {"formation energy": -0.047}, "volume_above_measured_percent": 3.8}, {"method": "r²SCAN+D3", "program": "our DFT code", "values": {"formation energy": -0.53}, "minus_measured": {"formation energy": -0.007}, "volume_above_measured_percent": 1.9, "vCPU_hours": 0.02, "longest_run": "Our DFT code, r²SCAN+D3 single point (2 atoms, 5×5×5 k-mesh, spin-polarised): 7 s on 4 vCPUs (Intel Xeon)"}, {"method": "r²SCAN+D4", "program": "our DFT code", "values": {"formation energy": -0.545}, "minus_measured": {"formation energy": -0.022}, "volume_above_measured_percent": 2.4, "vCPU_hours": 0.021, "longest_run": "Our DFT code, r²SCAN+D4 single point (2 atoms, 5×5×5 k-mesh, spin-polarised): 7 s on 4 vCPUs (Intel Xeon)"}, {"method": "r²SCAN+rVV10", "program": "our DFT code", "values": {"formation energy": -0.517, "cohesive energy": 2.43}, "minus_measured": {"formation energy": 0.006, "cohesive energy": 0.24}, "volume_above_measured_percent": 1.9, "vCPU_hours": 0.044, "longest_run": "Our DFT code, r²SCAN+rVV10 single point (2 atoms, 5×5×5 k-mesh): 13 s on 4 vCPUs (Intel Xeon)"}, {"method": "r²SCAN-L", "program": "VASP 6.6.1", "notes": ["In our tests this functional took one or more elements, which it isn't run on, to energies that seem too low by over 0.1 eV per atom. A compound could do the same."], "values": {"formation energy": -0.536}, "minus_measured": {"formation energy": -0.013}, "volume_above_measured_percent": 4.4}, {"method": "SCAN", "program": "VASP 6.6.1", "values": {"formation energy": -0.486}, "minus_measured": {"formation energy": 0.037}, "volume_above_measured_percent": 2.4}, {"method": "r²SCAN+rVV10, corrected for spin–orbit coupling", "program": "our DFT code", "structure_from": "r²SCAN+rVV10", "spin_orbit_shift_from": {"formation energy": "r²SCAN+rVV10+SOC in our DFT code"}, "values": {"formation energy": -0.509}, "minus_measured": {"formation energy": 0.014}, "vCPU_hours": 0.032, "longest_run": "Our DFT code, r²SCAN+rVV10+SOC single point with band energies (2 atoms, 5×5×5 k-mesh, bands at 6 k-points): 15 s on 4 vCPUs (Intel Xeon)"}, {"method": "r²SCAN, corrected for spin–orbit coupling", "program": "our DFT code", "structure_from": "r²SCAN", "spin_orbit_shift_from": {"formation energy": "r²SCAN+SOC in our DFT code"}, "values": {"formation energy": -0.56}, "minus_measured": {"formation energy": -0.037}, "vCPU_hours": 0.016, "longest_run": "Our DFT code, r²SCAN+SOC single point with band energies (2 atoms, 5×5×5 k-mesh, bands at 6 k-points): 7 s on 4 vCPUs (Intel Xeon Platinum 8488C)"}], "hybrid functionals": [{"method": "B3LYP", "program": "our DFT code", "values": {"formation energy": -0.654}, "minus_measured": {"formation energy": -0.131}, "volume_above_measured_percent": 9.6, "vCPU_hours": 0.33, "longest_run": "Our DFT code, B3LYP relaxation (2 atoms, 4×4×4 k-mesh, 5 steps): 58 s on 16 vCPUs (Intel Xeon)"}, {"method": "HSE06", "program": "our DFT code", "values": {"formation energy": -0.593}, "minus_measured": {"formation energy": -0.07}, "volume_above_measured_percent": 4.4, "vCPU_hours": 0.15, "longest_run": "Our DFT code, r²SCAN single point (2 atoms, 5×5×5 k-mesh, spin-polarised): 12 s on 4 vCPUs (Intel Xeon)"}, {"method": "HSE06", "program": "VASP 6.6.1", "values": {"formation energy": -0.596}, "minus_measured": {"formation energy": -0.073}, "volume_above_measured_percent": 4.0}, {"method": "HSE06+D3", "program": "our DFT code", "values": {"formation energy": -0.472}, "minus_measured": {"formation energy": 0.051}, "volume_above_measured_percent": -1.5, "vCPU_hours": 0.33, "longest_run": "Our DFT code, HSE06+D3 relaxation (2 atoms, 4×4×4 k-mesh, 4 steps): 28 s on 16 vCPUs (Intel Xeon)"}, {"method": "HSEsol", "program": "our DFT code", "values": {"formation energy": -0.542}, "minus_measured": {"formation energy": -0.019}, "volume_above_measured_percent": -0.1, "vCPU_hours": 0.47, "longest_run": "Our DFT code, HSEsol relaxation (2 atoms, 4×4×4 k-mesh, 5 steps): 81 s on 16 vCPUs (Intel Xeon)"}, {"method": "PBE0", "program": "our DFT code", "values": {"formation energy": -0.607}, "minus_measured": {"formation energy": -0.084}, "volume_above_measured_percent": 4.1, "vCPU_hours": 0.38, "longest_run": "Our DFT code, PBE0 relaxation (2 atoms, 4×4×4 k-mesh, 4 steps): 65 s on 16 vCPUs (Intel Xeon)"}, {"method": "r²SCAN0", "program": "our DFT code", "values": {"formation energy": -0.682}, "minus_measured": {"formation energy": -0.159}, "volume_above_measured_percent": 2.7, "vCPU_hours": 0.31, "longest_run": "Our DFT code, r²SCAN0 relaxation (2 atoms, 4×4×4 k-mesh, 4 steps): 55 s on 16 vCPUs (Intel Xeon)"}, {"method": "r²SCANh", "program": "our DFT code", "values": {"formation energy": -0.617}, "minus_measured": {"formation energy": -0.094}, "volume_above_measured_percent": 3.5, "vCPU_hours": 0.22, "longest_run": "Our DFT code, r²SCANh relaxation (2 atoms, 4×4×4 k-mesh, 3 steps): 29 s on 16 vCPUs (Intel Xeon)"}, {"method": "HSE06, corrected for spin–orbit coupling", "program": "our DFT code", "structure_from": "HSE06", "spin_orbit_shift_from": {"formation energy": "r²SCAN+SOC in our DFT code"}, "values": {"formation energy": -0.585}, "minus_measured": {"formation energy": -0.062}, "vCPU_hours": 0.22, "longest_run": "Our DFT code, HSE06+SOC single point (2 atoms, 4×4×4 k-mesh): 45 s on 16 vCPUs (Intel Xeon)"}]}}